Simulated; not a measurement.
{"formula": "CuAlS2", "space_group": "I-42d", "property": "cell", "units": {"volume": "Å³ per atom", "a": "Å", "c": "Å"}, "notes": ["The measured volume is a single paper's, mostly at room temperature, and other papers' can differ from it by 1 or 2%.", "A calculated cell leaves out zero-point and thermal expansion, unless its method names them.", "The starting structure is a measured one from the Crystallography Open Database, with 8 atoms in the primitive cell.", "A method without structure_from relaxed the crystal itself. Its time sums all of its runs on this crystal, with any search of magnetic orders. A method with structure_from starts from that ground state, whose runs its time leaves out, and so does one with relaxed_again_from, which then relaxes the crystal by its own method. Runs on elements and free atoms, which many crystals share, are mostly left out too. Machines differ, so like runs' times can differ severalfold. K-points are counted before symmetry."], "measured": [{"quantity": "volume", "value": 18.57, "conditions": "at an unlisted temperature", "source": "Brandt et al., Solid State Communications, 1973; COD 9009930"}, {"quantity": "a", "value": 5.334, "conditions": "at an unlisted temperature", "source": "Brandt et al., Solid State Communications, 1973; COD 9009930"}, {"quantity": "c", "value": 10.444, "conditions": "at an unlisted temperature", "source": "Brandt et al., Solid State Communications, 1973; COD 9009930"}], "calculated": {"the local density approximation": [{"method": "LDA", "program": "our DFT code", "values": {"volume": 17.56, "a": 5.202, "c": 10.381}, "minus_measured": {"volume": -1.01, "a": -0.132, "c": -0.063}, "volume_above_measured_percent": -5.5, "vCPU_hours": 0.021, "longest_run": "Our DFT code, LDA relaxation (8 atoms, 75 k-points, 5 steps): 6 s on 4 vCPUs (AMD EPYC)"}], "GGAs": [{"method": "AM05", "program": "VASP 6.6.1", "values": {"volume": 18.16, "a": 5.266, "c": 10.474}, "minus_measured": {"volume": -0.41, "a": -0.068, "c": 0.03}, "volume_above_measured_percent": -2.2}, {"method": "BLYP", "program": "our DFT code", "values": {"volume": 19.74, "a": 5.436, "c": 10.689}, "minus_measured": {"volume": 1.17, "a": 0.102, "c": 0.245}, "volume_above_measured_percent": 6.3, "vCPU_hours": 0.029, "longest_run": "Our DFT code, BLYP relaxation (8 atoms, 75 k-points, 6 steps): 8 s on 4 vCPUs (AMD EPYC)"}, {"method": "PBE", "program": "VASP 6.6.1", "values": {"volume": 18.77, "a": 5.333, "c": 10.559}, "minus_measured": {"volume": 0.2, "a": -0.001, "c": 0.115}, "volume_above_measured_percent": 1.0}, {"method": "PBE", "program": "our DFT code", "values": {"volume": 18.77, "a": 5.334, "c": 10.558}, "minus_measured": {"volume": 0.2, "a": 0.0, "c": 0.114}, "volume_above_measured_percent": 1.1, "vCPU_hours": 0.021, "longest_run": "Our DFT code, PBE relaxation (8 atoms, 75 k-points, 5 steps): 6 s on 4 vCPUs (AMD EPYC)"}, {"method": "PBEsol", "program": "our DFT code", "values": {"volume": 18.05, "a": 5.254, "c": 10.462}, "minus_measured": {"volume": -0.52, "a": -0.08, "c": 0.018}, "volume_above_measured_percent": -2.8, "vCPU_hours": 0.023, "longest_run": "Our DFT code, PBEsol relaxation (8 atoms, 75 k-points, 5 steps): 6 s on 4 vCPUs (AMD EPYC)"}, {"method": "PBEsol", "program": "VASP 6.6.1", "values": {"volume": 18.08, "a": 5.257, "c": 10.463}, "minus_measured": {"volume": -0.49, "a": -0.077, "c": 0.019}, "volume_above_measured_percent": -2.7}, {"method": "revPBE", "program": "our DFT code", "values": {"volume": 19.21, "a": 5.379, "c": 10.624}, "minus_measured": {"volume": 0.64, "a": 0.045, "c": 0.18}, "volume_above_measured_percent": 3.4, "vCPU_hours": 0.033, "longest_run": "Our DFT code, revPBE single point with band energies (8 atoms, 75 k-points, bands at 61 k-points): 11 s on 4 vCPUs (Intel Xeon)"}, {"method": "RPBE", "program": "our DFT code", "values": {"volume": 19.38, "a": 5.398, "c": 10.64}, "minus_measured": {"volume": 0.81, "a": 0.064, "c": 0.196}, "volume_above_measured_percent": 4.3, "vCPU_hours": 0.027, "longest_run": "Our DFT code, RPBE relaxation (8 atoms, 75 k-points, 6 steps): 9 s on 4 vCPUs (AMD EPYC)"}, {"method": "PBEsol, at 300 K with vibrations, on the crystal relaxed again in that", "program": "Our DFT code; the learned potential PET-OMAD; the learned potential PET-MAD; the learned potential PET-OMat", "relaxed_again_from": "r²SCAN", "calculation": "quasi-harmonic phonons", "notes": ["Learned potentials only chose its wavevectors and screened its stability."], "values": {"volume": 18.21}, "details": {"volume": "and 18.05 without them"}, "minus_measured": {"volume": -0.36}, "vCPU_hours": 10, "longest_run": "Our DFT code, PBEsol single point (32 atoms, 48 k-points): 36 s on 16 vCPUs (Intel Xeon)"}], "GGAs with dispersion forces": [{"method": "BEEF-vdW", "program": "VASP 6.6.1", "values": {"volume": 19.08, "a": 5.374, "c": 10.57}, "minus_measured": {"volume": 0.51, "a": 0.04, "c": 0.126}, "volume_above_measured_percent": 2.7}, {"method": "optB86b-vdW", "program": "VASP 6.6.1", "values": {"volume": 18.48, "a": 5.306, "c": 10.506}, "minus_measured": {"volume": -0.09, "a": -0.028, "c": 0.062}, "volume_above_measured_percent": -0.5}, {"method": "optB88-vdW", "program": "VASP 6.6.1", "values": {"volume": 18.75, "a": 5.336, "c": 10.538}, "minus_measured": {"volume": 0.18, "a": 0.002, "c": 0.094}, "volume_above_measured_percent": 1.0}, {"method": "PBE+D3", "program": "our DFT code", "values": {"volume": 18.1, "a": 5.266, "c": 10.442}, "minus_measured": {"volume": -0.47, "a": -0.068, "c": -0.002}, "volume_above_measured_percent": -2.6, "vCPU_hours": 0.022, "longest_run": "Our DFT code, PBE+D3 relaxation (8 atoms, 75 k-points, 5 steps): 6 s on 4 vCPUs (AMD EPYC)"}, {"method": "rev-vdW-DF2", "program": "VASP 6.6.1", "values": {"volume": 18.54, "a": 5.311, "c": 10.514}, "minus_measured": {"volume": -0.03, "a": -0.023, "c": 0.07}, "volume_above_measured_percent": -0.2}, {"method": "revPBE+D3", "program": "our DFT code", "values": {"volume": 17.8, "a": 5.239, "c": 10.377}, "minus_measured": {"volume": -0.77, "a": -0.095, "c": -0.067}, "volume_above_measured_percent": -4.1, "vCPU_hours": 0.037, "longest_run": "Our DFT code, revPBE+D3 single point with band energies (8 atoms, 75 k-points, bands at 55 k-points): 10 s on 4 vCPUs (Intel Xeon)"}, {"method": "rVV10", "program": "VASP 6.6.1", "values": {"volume": 18.99, "a": 5.358, "c": 10.583}, "minus_measured": {"volume": 0.42, "a": 0.024, "c": 0.139}, "volume_above_measured_percent": 2.3}, {"method": "vdW-DF-cx", "program": "VASP 6.6.1", "values": {"volume": 18.28, "a": 5.283, "c": 10.483}, "minus_measured": {"volume": -0.29, "a": -0.051, "c": 0.039}, "volume_above_measured_percent": -1.6}, {"method": "vdW-DF2", "program": "VASP 6.6.1", "values": {"volume": 20.14, "a": 5.486, "c": 10.706}, "minus_measured": {"volume": 1.57, "a": 0.152, "c": 0.262}, "volume_above_measured_percent": 8.4}, {"method": "vdW-DF3-opt2", "program": "VASP 6.6.1", "values": {"volume": 18.45, "a": 5.302, "c": 10.501}, "minus_measured": {"volume": -0.12, "a": -0.032, "c": 0.057}, "volume_above_measured_percent": -0.7}], "meta-GGAs": [{"method": "LAK", "program": "VASP 6.6.1", "values": {"volume": 19.06, "a": 5.379, "c": 10.537}, "minus_measured": {"volume": 0.49, "a": 0.045, "c": 0.093}, "volume_above_measured_percent": 2.6}, {"method": "MS2", "program": "VASP 6.6.1", "values": {"volume": 18.32, "a": 5.288, "c": 10.478}, "minus_measured": {"volume": -0.25, "a": -0.046, "c": 0.034}, "volume_above_measured_percent": -1.4}, {"method": "OFR2", "program": "VASP 6.6.1", "values": {"volume": 18.15, "a": 5.27, "c": 10.453}, "minus_measured": {"volume": -0.42, "a": -0.064, "c": 0.009}, "volume_above_measured_percent": -2.3}, {"method": "revTPSS", "program": "VASP 6.6.1", "values": {"volume": 18.4, "a": 5.297, "c": 10.492}, "minus_measured": {"volume": -0.17, "a": -0.037, "c": 0.048}, "volume_above_measured_percent": -0.9}, {"method": "r²SCAN", "program": "our DFT code", "values": {"volume": 18.36, "a": 5.294, "c": 10.478}, "minus_measured": {"volume": -0.21, "a": -0.04, "c": 0.034}, "volume_above_measured_percent": -1.2, "vCPU_hours": 0.068, "longest_run": "Our DFT code, r²SCAN single point (8 atoms, 75 k-points, spin-polarised): 14 s on 4 vCPUs (Intel Xeon)"}, {"method": "r²SCAN", "program": "VASP 6.6.1", "values": {"volume": 18.32, "a": 5.291, "c": 10.473}, "minus_measured": {"volume": -0.25, "a": -0.043, "c": 0.029}, "volume_above_measured_percent": -1.3}, {"method": "r²SCAN", "program": "ABINIT 10.8.3", "values": {"volume": 18.37, "a": 5.295, "c": 10.485}, "minus_measured": {"volume": -0.2, "a": -0.039, "c": 0.041}, "volume_above_measured_percent": -1.1}, {"method": "r²SCAN+D3", "program": "our DFT code", "values": {"volume": 18.08, "a": 5.267, "c": 10.426}, "minus_measured": {"volume": -0.49, "a": -0.067, "c": -0.018}, "volume_above_measured_percent": -2.7, "vCPU_hours": 0.04, "longest_run": "Our DFT code, r²SCAN+D3 relaxation (8 atoms, 75 k-points, 4 steps): 10 s on 4 vCPUs (AMD EPYC)"}, {"method": "r²SCAN+D4", "program": "our DFT code", "values": {"volume": 18.15, "a": 5.274, "c": 10.44}, "minus_measured": {"volume": -0.42, "a": -0.06, "c": -0.004}, "volume_above_measured_percent": -2.3, "vCPU_hours": 0.037, "longest_run": "Our DFT code, r²SCAN+D4 single point (8 atoms, 75 k-points, spin-polarised): 9 s on 4 vCPUs (AMD EPYC)"}, {"method": "r²SCAN+rVV10", "program": "our DFT code", "values": {"volume": 18.18, "a": 5.277, "c": 10.448}, "minus_measured": {"volume": -0.39, "a": -0.057, "c": 0.004}, "volume_above_measured_percent": -2.1, "vCPU_hours": 0.11, "longest_run": "Our DFT code, r²SCAN+rVV10 relaxation (8 atoms, 75 k-points, 4 steps): 36 s on 4 vCPUs (AMD EPYC)"}, {"method": "r²SCAN-L", "program": "VASP 6.6.1", "values": {"volume": 18.37, "a": 5.301, "c": 10.459}, "minus_measured": {"volume": -0.2, "a": -0.033, "c": 0.015}, "volume_above_measured_percent": -1.1}, {"method": "SCAN", "program": "VASP 6.6.1", "values": {"volume": 18.23, "a": 5.279, "c": 10.47}, "minus_measured": {"volume": -0.34, "a": -0.055, "c": 0.026}, "volume_above_measured_percent": -1.8}, {"method": "r²SCAN, at 300 K with vibrations", "program": "Our DFT code; the learned potential PET-OMAD; the learned potential PET-MAD; the learned potential PET-OMat", "structure_from": "r²SCAN", "calculation": "quasi-harmonic phonons", "notes": ["Learned potentials only chose its wavevectors and screened its stability."], "values": {"volume": 18.55}, "details": {"volume": "and 18.36 without them"}, "minus_measured": {"volume": -0.02}, "vCPU_hours": 4.6, "longest_run": "Our DFT code, r²SCAN single point (32 atoms, 48 k-points): 93 s on 16 vCPUs (Intel Xeon)"}], "hybrid functionals": [{"method": "B3LYP", "program": "our DFT code", "values": {"volume": 19.43, "a": 5.418, "c": 10.59}, "minus_measured": {"volume": 0.86, "a": 0.084, "c": 0.146}, "volume_above_measured_percent": 4.6, "vCPU_hours": 0.41, "longest_run": "Our DFT code, B3LYP relaxation (8 atoms, 32 k-points, 5 steps): 56 s on 16 vCPUs (AMD EPYC)"}, {"method": "HSE06", "program": "our DFT code", "values": {"volume": 18.67, "a": 5.338, "c": 10.482}, "minus_measured": {"volume": 0.1, "a": 0.004, "c": 0.038}, "volume_above_measured_percent": 0.5, "vCPU_hours": 0.38, "longest_run": "Our DFT code, HSE06 relaxation (8 atoms, 32 k-points, 4 steps): 46 s on 16 vCPUs (AMD EPYC)"}, {"method": "HSE06+D3", "program": "our DFT code", "values": {"volume": 17.94, "a": 5.263, "c": 10.363}, "minus_measured": {"volume": -0.63, "a": -0.071, "c": -0.081}, "volume_above_measured_percent": -3.4, "vCPU_hours": 0.41, "longest_run": "Our DFT code, r²SCAN+rVV10 relaxation (8 atoms, 75 k-points, 4 steps): 36 s on 4 vCPUs (AMD EPYC)"}, {"method": "HSEsol", "program": "our DFT code", "values": {"volume": 18.15, "a": 5.28, "c": 10.417}, "minus_measured": {"volume": -0.42, "a": -0.054, "c": -0.027}, "volume_above_measured_percent": -2.3, "vCPU_hours": 0.38, "longest_run": "Our DFT code, HSEsol relaxation (8 atoms, 32 k-points, 4 steps): 44 s on 16 vCPUs (AMD EPYC)"}, {"method": "PBE0", "program": "our DFT code", "values": {"volume": 18.64, "a": 5.335, "c": 10.477}, "minus_measured": {"volume": 0.07, "a": 0.001, "c": 0.033}, "volume_above_measured_percent": 0.4, "vCPU_hours": 0.41, "longest_run": "Our DFT code, PBE0 relaxation (8 atoms, 32 k-points, 4 steps): 52 s on 16 vCPUs (Intel Xeon)"}, {"method": "r²SCAN0", "program": "our DFT code", "values": {"volume": 18.47, "a": 5.319, "c": 10.441}, "minus_measured": {"volume": -0.1, "a": -0.015, "c": -0.003}, "volume_above_measured_percent": -0.6, "vCPU_hours": 0.87, "longest_run": "Our DFT code, r²SCAN0 relaxation (8 atoms, 32 k-points, 4 steps): 2.5 min on 16 vCPUs (Intel Xeon)"}, {"method": "r²SCANh", "program": "our DFT code", "values": {"volume": 18.4, "a": 5.304, "c": 10.462}, "minus_measured": {"volume": -0.17, "a": -0.03, "c": 0.018}, "volume_above_measured_percent": -0.9, "vCPU_hours": 0.41, "longest_run": "Our DFT code, r²SCANh relaxation (8 atoms, 32 k-points, 4 steps): 65 s on 16 vCPUs (AMD EPYC)"}], "quantum Monte Carlo and coupled clusters": [{"method": "AFQMC", "program": "Our DFT code; VASP 6.6.1", "structure_from": "r²SCAN", "calculation": "AFQMC on the volume", "qualified_as": {"volume": "in a supercell of 8 atoms, carried to the infinite crystal by the RPA"}, "uncertainty_of_the_calculation": {"volume": 0.38}, "notes": ["Our DFT code calculated the energy by auxiliary-field quantum Monte Carlo (AFQMC) at 16.61, 18.36 and 20.29 Å³ per atom, in a supercell of 8 atoms at one k-point, with a basis made from PBEsol's orbitals. VASP carried it to the infinite crystal by the random-phase approximation (RPA) on Hartree–Fock orbitals. The cell's shape changes as it does under a slight pressure in r²SCAN. At each volume, r²SCAN relaxed the atoms.", "Correlation in the outer cores of Al and As is left out here, and in tests with the RPA that omission enlarged three compounds' volumes by 0.7 to 2.5%."], "values": {"volume": 18.4}, "minus_measured": {"volume": -0.17}}]}}